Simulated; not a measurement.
{"formula": "LaCuOS", "space_group": "P4/nmm", "property": "cell", "units": {"volume": "Å³ per atom", "a": "Å", "c": "Å"}, "notes": ["The measured volume is a single paper's, mostly at room temperature, and other papers' can differ from it by 1 or 2%.", "A calculated cell leaves out zero-point and thermal expansion, unless its method names them.", "The starting structure is a measured one from the Crystallography Open Database, with 8 atoms in the primitive cell.", "A method without structure_from relaxed the crystal itself. Its time sums all of its runs on this crystal, with any search of magnetic orders. A method with structure_from starts from that ground state, whose runs its time leaves out, and so does one with relaxed_again_from, which then relaxes the crystal by its own method. Runs on elements and free atoms, which many crystals share, are mostly left out too. Machines differ, so like runs' times can differ severalfold. K-points are counted before symmetry."], "measured": [{"quantity": "volume", "value": 17.0, "conditions": "at an unlisted temperature", "source": "Ueda and Hosono, Thin Solid Films 411, 115, 2002; COD 1532334"}, {"quantity": "a", "value": 3.996, "conditions": "at an unlisted temperature", "source": "Ueda and Hosono, Thin Solid Films 411, 115, 2002; COD 1532334"}, {"quantity": "c", "value": 8.517, "conditions": "at an unlisted temperature", "source": "Ueda and Hosono, Thin Solid Films 411, 115, 2002; COD 1532334"}], "calculated": {"the local density approximation": [{"method": "LDA", "program": "our DFT code", "values": {"volume": 15.77, "a": 3.899, "c": 8.299}, "minus_measured": {"volume": -1.23, "a": -0.097, "c": -0.218}, "volume_above_measured_percent": -7.2, "vCPU_hours": 0.041, "longest_run": "Our DFT code, LDA relaxation (8 atoms, 64 k-points, 7 steps): 10 s on 4 vCPUs (Intel Xeon)"}], "GGAs": [{"method": "AM05", "program": "VASP 6.6.1", "values": {"volume": 16.29, "a": 3.939, "c": 8.399}, "minus_measured": {"volume": -0.71, "a": -0.057, "c": -0.118}, "volume_above_measured_percent": -4.2}, {"method": "BLYP", "program": "our DFT code", "values": {"volume": 18.22, "a": 4.068, "c": 8.81}, "minus_measured": {"volume": 1.22, "a": 0.072, "c": 0.293}, "volume_above_measured_percent": 7.2, "vCPU_hours": 0.042, "longest_run": "Our DFT code, BLYP single point (8 atoms, 294 k-points): 10 s on 4 vCPUs (Intel Xeon)"}, {"method": "PBE", "program": "VASP 6.6.1", "values": {"volume": 17.07, "a": 3.994, "c": 8.561}, "minus_measured": {"volume": 0.07, "a": -0.002, "c": 0.044}, "volume_above_measured_percent": 0.4}, {"method": "PBE", "program": "our DFT code", "values": {"volume": 17.09, "a": 3.997, "c": 8.56}, "minus_measured": {"volume": 0.09, "a": 0.001, "c": 0.043}, "volume_above_measured_percent": 0.5, "vCPU_hours": 0.038, "longest_run": "Our DFT code, PBE relaxation (8 atoms, 64 k-points, 6 steps): 8 s on 4 vCPUs (Intel Xeon)"}, {"method": "PBEsol", "program": "our DFT code", "values": {"volume": 16.23, "a": 3.935, "c": 8.386}, "minus_measured": {"volume": -0.77, "a": -0.061, "c": -0.131}, "volume_above_measured_percent": -4.5, "vCPU_hours": 0.042, "longest_run": "Our DFT code, PBEsol relaxation (8 atoms, 64 k-points, 6 steps): 11 s on 4 vCPUs (Intel Xeon)"}, {"method": "PBEsol", "program": "VASP 6.6.1", "values": {"volume": 16.24, "a": 3.936, "c": 8.387}, "minus_measured": {"volume": -0.76, "a": -0.06, "c": -0.13}, "volume_above_measured_percent": -4.5}, {"method": "revPBE", "program": "our DFT code", "values": {"volume": 17.52, "a": 4.027, "c": 8.647}, "minus_measured": {"volume": 0.52, "a": 0.031, "c": 0.13}, "volume_above_measured_percent": 3.1, "vCPU_hours": 0.037, "longest_run": "Our DFT code, revPBE single point (8 atoms, 64 k-points, spin-polarised): 9 s on 4 vCPUs (Intel Xeon)"}, {"method": "RPBE", "program": "our DFT code", "values": {"volume": 17.7, "a": 4.037, "c": 8.687}, "minus_measured": {"volume": 0.7, "a": 0.041, "c": 0.17}, "volume_above_measured_percent": 4.1, "vCPU_hours": 0.046, "longest_run": "Our DFT code, RPBE relaxation (8 atoms, 64 k-points, 7 steps): 11 s on 4 vCPUs (Intel Xeon)"}], "GGAs with dispersion forces": [{"method": "BEEF-vdW", "program": "VASP 6.6.1", "values": {"volume": 17.39, "a": 4.023, "c": 8.599}, "minus_measured": {"volume": 0.39, "a": 0.027, "c": 0.082}, "volume_above_measured_percent": 2.3}, {"method": "optB86b-vdW", "program": "VASP 6.6.1", "values": {"volume": 16.62, "a": 3.971, "c": 8.432}, "minus_measured": {"volume": -0.38, "a": -0.025, "c": -0.085}, "volume_above_measured_percent": -2.2}, {"method": "optB88-vdW", "program": "VASP 6.6.1", "values": {"volume": 16.99, "a": 3.996, "c": 8.513}, "minus_measured": {"volume": -0.01, "a": 0.0, "c": -0.004}, "volume_above_measured_percent": -0.1}, {"method": "PBE+D3", "program": "our DFT code", "values": {"volume": 16.39, "a": 3.954, "c": 8.388}, "minus_measured": {"volume": -0.61, "a": -0.042, "c": -0.129}, "volume_above_measured_percent": -3.6, "vCPU_hours": 0.041, "longest_run": "Our DFT code, PBE+D3 single point (8 atoms, 294 k-points): 9 s on 4 vCPUs (Intel Xeon)"}, {"method": "rev-vdW-DF2", "program": "VASP 6.6.1", "values": {"volume": 16.69, "a": 3.975, "c": 8.45}, "minus_measured": {"volume": -0.31, "a": -0.021, "c": -0.067}, "volume_above_measured_percent": -1.8}, {"method": "revPBE+D3", "program": "our DFT code", "values": {"volume": 16.17, "a": 3.942, "c": 8.325}, "minus_measured": {"volume": -0.83, "a": -0.054, "c": -0.192}, "volume_above_measured_percent": -4.9, "vCPU_hours": 0.038, "longest_run": "Our DFT code, revPBE+D3 single point with band energies (8 atoms, 64 k-points, bands at 63 k-points): 9 s on 4 vCPUs (Intel Xeon)"}, {"method": "rVV10", "program": "VASP 6.6.1", "values": {"volume": 17.39, "a": 4.026, "c": 8.582}, "minus_measured": {"volume": 0.39, "a": 0.03, "c": 0.065}, "volume_above_measured_percent": 2.3}, {"method": "vdW-DF-cx", "program": "VASP 6.6.1", "values": {"volume": 16.34, "a": 3.952, "c": 8.371}, "minus_measured": {"volume": -0.66, "a": -0.044, "c": -0.146}, "volume_above_measured_percent": -3.9}, {"method": "vdW-DF2", "program": "VASP 6.6.1", "values": {"volume": 18.63, "a": 4.107, "c": 8.839}, "minus_measured": {"volume": 1.63, "a": 0.111, "c": 0.322}, "volume_above_measured_percent": 9.6}, {"method": "vdW-DF3-opt2", "program": "VASP 6.6.1", "values": {"volume": 16.59, "a": 3.968, "c": 8.427}, "minus_measured": {"volume": -0.41, "a": -0.028, "c": -0.09}, "volume_above_measured_percent": -2.4}], "meta-GGAs": [{"method": "LAK", "program": "VASP 6.6.1", "values": {"volume": 17.63, "a": 4.027, "c": 8.699}, "minus_measured": {"volume": 0.63, "a": 0.031, "c": 0.182}, "volume_above_measured_percent": 3.7}, {"method": "MS2", "program": "VASP 6.6.1", "values": {"volume": 16.57, "a": 3.956, "c": 8.469}, "minus_measured": {"volume": -0.43, "a": -0.04, "c": -0.048}, "volume_above_measured_percent": -2.5}, {"method": "revTPSS", "program": "VASP 6.6.1", "values": {"volume": 16.53, "a": 3.965, "c": 8.41}, "minus_measured": {"volume": -0.47, "a": -0.031, "c": -0.107}, "volume_above_measured_percent": -2.8}, {"method": "r²SCAN", "program": "our DFT code", "values": {"volume": 16.9, "a": 3.98, "c": 8.536}, "minus_measured": {"volume": -0.1, "a": -0.016, "c": 0.019}, "volume_above_measured_percent": -0.6, "vCPU_hours": 0.043, "longest_run": "Our DFT code, r²SCAN relaxation (8 atoms, 64 k-points, 5 steps): 8 s on 4 vCPUs (Intel Xeon)"}, {"method": "r²SCAN", "program": "VASP 6.6.1", "values": {"volume": 16.85, "a": 3.977, "c": 8.524}, "minus_measured": {"volume": -0.15, "a": -0.019, "c": 0.007}, "volume_above_measured_percent": -0.9}, {"method": "r²SCAN", "program": "ABINIT 10.8.3", "values": {"volume": 16.99, "a": 3.989, "c": 8.545}, "minus_measured": {"volume": -0.01, "a": -0.007, "c": 0.028}, "volume_above_measured_percent": 0.0}, {"method": "r²SCAN+D3", "program": "our DFT code", "values": {"volume": 16.59, "a": 3.961, "c": 8.459}, "minus_measured": {"volume": -0.41, "a": -0.035, "c": -0.058}, "volume_above_measured_percent": -2.4, "vCPU_hours": 0.047, "longest_run": "Our DFT code, r²SCAN+D3 single point with band energies (8 atoms, 64 k-points, bands at 63 k-points): 11 s on 4 vCPUs (Intel Xeon)"}, {"method": "r²SCAN+D4", "program": "our DFT code", "values": {"volume": 16.69, "a": 3.967, "c": 8.485}, "minus_measured": {"volume": -0.31, "a": -0.029, "c": -0.032}, "volume_above_measured_percent": -1.8, "vCPU_hours": 0.056, "longest_run": "Our DFT code, r²SCAN+D4 single point (8 atoms, 64 k-points, spin-polarised): 13 s on 4 vCPUs (Intel Xeon)"}, {"method": "r²SCAN+rVV10", "program": "our DFT code", "values": {"volume": 16.65, "a": 3.966, "c": 8.466}, "minus_measured": {"volume": -0.35, "a": -0.03, "c": -0.051}, "volume_above_measured_percent": -2.1, "vCPU_hours": 0.051, "longest_run": "Our DFT code, r²SCAN+rVV10 relaxation (8 atoms, 64 k-points, 6 steps): 13 s on 4 vCPUs (Intel Xeon)"}, {"method": "SCAN", "program": "VASP 6.6.1", "values": {"volume": 16.74, "a": 3.966, "c": 8.517}, "minus_measured": {"volume": -0.26, "a": -0.03, "c": 0.0}, "volume_above_measured_percent": -1.5}], "hybrid functionals": [{"method": "B3LYP", "program": "our DFT code", "values": {"volume": 17.93, "a": 4.044, "c": 8.77}, "minus_measured": {"volume": 0.93, "a": 0.048, "c": 0.253}, "volume_above_measured_percent": 5.4, "vCPU_hours": 0.28, "longest_run": "Our DFT code, B3LYP relaxation (8 atoms, 75 k-points, 6 steps): 36 s on 16 vCPUs (Intel Xeon)"}, {"method": "HSE06", "program": "our DFT code", "values": {"volume": 16.98, "a": 3.984, "c": 8.561}, "minus_measured": {"volume": -0.02, "a": -0.012, "c": 0.044}, "volume_above_measured_percent": -0.1, "vCPU_hours": 0.43, "longest_run": "Our DFT code, HSE06 relaxation (8 atoms, 75 k-points, 6 steps): 68 s on 16 vCPUs (Intel Xeon)"}, {"method": "HSE06+D3", "program": "our DFT code", "values": {"volume": 16.08, "a": 3.931, "c": 8.328}, "minus_measured": {"volume": -0.92, "a": -0.065, "c": -0.189}, "volume_above_measured_percent": -5.4, "vCPU_hours": 0.4, "longest_run": "Our DFT code, HSE06+D3 relaxation (8 atoms, 75 k-points, 6 steps): 62 s on 16 vCPUs (Intel Xeon)"}, {"method": "HSEsol", "program": "our DFT code", "values": {"volume": 16.41, "a": 3.945, "c": 8.432}, "minus_measured": {"volume": -0.59, "a": -0.051, "c": -0.085}, "volume_above_measured_percent": -3.5, "vCPU_hours": 0.88, "longest_run": "Our DFT code, HSEsol relaxation (8 atoms, 75 k-points, 7 steps): 2.7 min on 16 vCPUs (AMD EPYC)"}, {"method": "PBE0", "program": "our DFT code", "values": {"volume": 16.97, "a": 3.983, "c": 8.555}, "minus_measured": {"volume": -0.03, "a": -0.013, "c": 0.038}, "volume_above_measured_percent": -0.2, "vCPU_hours": 0.41, "longest_run": "Our DFT code, PBE0 relaxation (8 atoms, 75 k-points, 5 steps): 44 s on 16 vCPUs (Intel Xeon)"}, {"method": "r²SCAN0", "program": "our DFT code", "values": {"volume": 16.93, "a": 3.98, "c": 8.549}, "minus_measured": {"volume": -0.07, "a": -0.016, "c": 0.032}, "volume_above_measured_percent": -0.4, "vCPU_hours": 0.29, "longest_run": "Our DFT code, r²SCAN0 single point with band energies (8 atoms, 64 k-points, bands at 1 k-point): 26 s on 16 vCPUs (Intel Xeon)"}, {"method": "r²SCANh", "program": "our DFT code", "values": {"volume": 16.9, "a": 3.98, "c": 8.535}, "minus_measured": {"volume": -0.1, "a": -0.016, "c": 0.018}, "volume_above_measured_percent": -0.6, "vCPU_hours": 0.2, "longest_run": "Our DFT code, r²SCANh relaxation (8 atoms, 75 k-points, 4 steps): 19 s on 16 vCPUs (AMD EPYC)"}]}, "without_a_value": [{"methods": ["r²SCAN-L in VASP"], "why": "Our set-up doesn't run it."}, {"methods": ["OFR2 in VASP"], "why": "Our set-up doesn't run it."}]}